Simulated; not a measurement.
{"formula": "V3Ge", "space_group": "Pm-3n", "property": "cell", "units": {"volume": "Å³ per atom", "a": "Å"}, "notes": ["The measured volume is a single paper's, mostly at room temperature, and other papers' can differ from it by 1 or 2%.", "A calculated cell leaves out zero-point and thermal expansion, unless its method names them.", "The starting structure is a measured one from the Crystallography Open Database, with 8 atoms in the primitive cell.", "Each ground state has the lowest of a few collinear magnetic orders, which needn't be the real crystal's.", "A method without structure_from relaxed the crystal itself. Its time sums all of its runs on this crystal, with any search of magnetic orders. A method with structure_from starts from that ground state, whose runs its time leaves out, and so does one with relaxed_again_from, which then relaxes the crystal by its own method. Runs on elements and free atoms, which many crystals share, are mostly left out too. Machines differ, so like runs' times can differ severalfold. K-points are counted before symmetry."], "measured": [{"quantity": "volume", "value": 13.61, "conditions": "at an unlisted temperature", "source": "Soviet Physics - Solid State (New York) 20, 2090, 1978; COD 1538974"}, {"quantity": "a", "value": 4.775, "conditions": "at an unlisted temperature", "source": "Soviet Physics - Solid State (New York) 20, 2090, 1978; COD 1538974"}], "calculated": {"learned potentials": [{"method": "MACE-MPA-0 (a learned potential that was trained on PBE), at its own relaxed structure and not DFT's", "program": "UPET 0.3.1; MACE 0.3.16; ASE 3.30", "calculation": "a look by learned potentials", "values": {"volume": 13.14}, "minus_measured": {"volume": -0.47}, "vCPU_hours": 0.25, "longest_run": "The learned potentials MACE-MPA-0, PET-MAD, PET-OMat and PET-OMATPES, relaxation in each (16 atoms): 28 s on 4 vCPUs (AMD EPYC)", "time_is_shared_with": ["PET-OMATPES", "PET-OMat"]}, {"method": "PET-OMat (a learned potential that was trained on PBE), at its own relaxed structure and not DFT's", "program": "UPET 0.3.1; MACE 0.3.16; ASE 3.30", "calculation": "a look by learned potentials", "values": {"volume": 13.51}, "minus_measured": {"volume": -0.1}, "vCPU_hours": 0.25, "longest_run": "The learned potentials MACE-MPA-0, PET-MAD, PET-OMat and PET-OMATPES, relaxation in each (16 atoms): 28 s on 4 vCPUs (AMD EPYC)", "time_is_shared_with": ["PET-OMATPES", "MACE-MPA-0"]}, {"method": "PET-OMATPES (a learned potential that was trained on r²SCAN), at its own relaxed structure and not DFT's", "program": "UPET 0.3.1; MACE 0.3.16; ASE 3.30", "calculation": "a look by learned potentials", "values": {"volume": 13.3}, "minus_measured": {"volume": -0.31}, "vCPU_hours": 0.25, "longest_run": "The learned potentials MACE-MPA-0, PET-MAD, PET-OMat and PET-OMATPES, relaxation in each (16 atoms): 28 s on 4 vCPUs (AMD EPYC)", "time_is_shared_with": ["PET-OMat", "MACE-MPA-0"]}], "the local density approximation": [{"method": "LDA", "program": "our DFT code", "values": {"volume": 12.64, "a": 4.659}, "minus_measured": {"volume": -0.97, "a": -0.116}, "volume_above_measured_percent": -7.1, "magnetic_order": "none", "vCPU_hours": 0.51, "longest_run": "Our DFT code, LDA single point (16 atoms, 250 k-points, spin-polarised, light settings): 2.7 min on 4 vCPUs (Intel Xeon)"}], "GGAs": [{"method": "AM05", "program": "VASP 6.6.1", "values": {"volume": 12.97, "a": 4.699}, "minus_measured": {"volume": -0.64, "a": -0.076}, "volume_above_measured_percent": -4.7, "magnetic_order": "none"}, {"method": "BLYP", "program": "our DFT code", "values": {"volume": 14.01, "a": 4.821}, "minus_measured": {"volume": 0.4, "a": 0.046}, "volume_above_measured_percent": 2.9, "magnetic_order": "none", "vCPU_hours": 0.51, "longest_run": "Our DFT code, BLYP single point (16 atoms, 250 k-points, spin-polarised, light settings): 1.9 min on 4 vCPUs (Intel Xeon)"}, {"method": "PBE", "program": "VASP 6.6.1", "values": {"volume": 13.51, "a": 4.763}, "minus_measured": {"volume": -0.1, "a": -0.012}, "volume_above_measured_percent": -0.7, "magnetic_order": "none"}, {"method": "PBE", "program": "our DFT code", "values": {"volume": 13.5, "a": 4.763}, "minus_measured": {"volume": -0.11, "a": -0.012}, "volume_above_measured_percent": -0.8, "magnetic_order": "none", "vCPU_hours": 0.6, "longest_run": "Our DFT code, PBE single point (16 atoms, 250 k-points, spin-polarised, light settings): 94 s on 4 vCPUs (Intel Xeon)"}, {"method": "PBEsol", "program": "our DFT code", "values": {"volume": 13.02, "a": 4.705}, "minus_measured": {"volume": -0.59, "a": -0.07}, "volume_above_measured_percent": -4.4, "magnetic_order": "none", "vCPU_hours": 0.6, "longest_run": "Our DFT code, PBEsol single point (16 atoms, 250 k-points, spin-polarised, light settings): 3.1 min on 4 vCPUs (Intel Xeon)"}, {"method": "PBEsol", "program": "VASP 6.6.1", "values": {"volume": 13.01, "a": 4.704}, "minus_measured": {"volume": -0.6, "a": -0.071}, "volume_above_measured_percent": -4.4, "magnetic_order": "none"}, {"method": "revPBE", "program": "our DFT code", "values": {"volume": 13.73, "a": 4.789}, "minus_measured": {"volume": 0.12, "a": 0.014}, "volume_above_measured_percent": 0.9, "magnetic_order": "none", "vCPU_hours": 0.55, "longest_run": "Our DFT code, revPBE single point (16 atoms, 250 k-points, spin-polarised, light settings): 1.8 min on 4 vCPUs (Intel Xeon)"}, {"method": "RPBE", "program": "our DFT code", "values": {"volume": 13.81, "a": 4.799}, "minus_measured": {"volume": 0.2, "a": 0.024}, "volume_above_measured_percent": 1.5, "magnetic_order": "none", "vCPU_hours": 0.54, "longest_run": "Our DFT code, RPBE single point (16 atoms, 250 k-points, spin-polarised, light settings): 98 s on 4 vCPUs (Intel Xeon)"}, {"method": "PBEsol, at 300 K with vibrations, on the crystal relaxed again in that", "program": "Our DFT code; the learned potential PET-OMAD; the learned potential PET-MAD; the learned potential PET-OMat", "relaxed_again_from": "r²SCAN", "calculation": "quasi-harmonic phonons", "notes": ["Learned potentials only chose its wavevectors and screened its stability."], "values": {"volume": 13.12}, "details": {"volume": "and 13.02 without them"}, "minus_measured": {"volume": -0.49}, "vCPU_hours": 0.91, "longest_run": "Our DFT code, PBEsol single point (16 atoms, 128 k-points): 55 s on 4 vCPUs (Intel Xeon)"}], "GGAs with dispersion forces": [{"method": "BEEF-vdW", "program": "VASP 6.6.1", "values": {"volume": 13.53, "a": 4.766}, "minus_measured": {"volume": -0.08, "a": -0.009}, "volume_above_measured_percent": -0.6, "magnetic_order": "none"}, {"method": "optB86b-vdW", "program": "VASP 6.6.1", "values": {"volume": 13.2, "a": 4.727}, "minus_measured": {"volume": -0.41, "a": -0.048}, "volume_above_measured_percent": -3.0, "magnetic_order": "none"}, {"method": "optB88-vdW", "program": "VASP 6.6.1", "values": {"volume": 13.4, "a": 4.751}, "minus_measured": {"volume": -0.21, "a": -0.024}, "volume_above_measured_percent": -1.5, "magnetic_order": "none"}, {"method": "PBE+D3", "program": "our DFT code", "values": {"volume": 12.95, "a": 4.697}, "minus_measured": {"volume": -0.66, "a": -0.078}, "volume_above_measured_percent": -4.8, "magnetic_order": "none", "vCPU_hours": 0.92, "longest_run": "Our DFT code, PBE+D3 single point (16 atoms, 250 k-points, spin-polarised, light settings): 3.8 min on 4 vCPUs (Intel Xeon)"}, {"method": "rev-vdW-DF2", "program": "VASP 6.6.1", "values": {"volume": 13.24, "a": 4.732}, "minus_measured": {"volume": -0.37, "a": -0.043}, "volume_above_measured_percent": -2.7, "magnetic_order": "none"}, {"method": "revPBE+D3", "program": "our DFT code", "values": {"volume": 12.67, "a": 4.663}, "minus_measured": {"volume": -0.94, "a": -0.112}, "volume_above_measured_percent": -6.9, "magnetic_order": "none", "vCPU_hours": 0.83, "longest_run": "Our DFT code, revPBE+D3 single point (16 atoms, 250 k-points, spin-polarised, light settings): 2.9 min on 4 vCPUs (Intel Xeon)"}, {"method": "rVV10", "program": "VASP 6.6.1", "values": {"volume": 13.66, "a": 4.781}, "minus_measured": {"volume": 0.05, "a": 0.006}, "volume_above_measured_percent": 0.4, "magnetic_order": "none"}, {"method": "vdW-DF-cx", "program": "VASP 6.6.1", "values": {"volume": 13.06, "a": 4.71}, "minus_measured": {"volume": -0.55, "a": -0.065}, "volume_above_measured_percent": -4.1, "magnetic_order": "none"}, {"method": "vdW-DF2", "program": "VASP 6.6.1", "values": {"volume": 14.26, "a": 4.849}, "minus_measured": {"volume": 0.65, "a": 0.074}, "volume_above_measured_percent": 4.7, "magnetic_order": "none"}, {"method": "vdW-DF3-opt2", "program": "VASP 6.6.1", "values": {"volume": 13.19, "a": 4.725}, "minus_measured": {"volume": -0.42, "a": -0.05}, "volume_above_measured_percent": -3.1, "magnetic_order": "none"}], "meta-GGAs": [{"method": "LAK", "program": "VASP 6.6.1", "values": {"volume": 14.35, "a": 4.86}, "minus_measured": {"volume": 0.74, "a": 0.085}, "volume_above_measured_percent": 5.4, "magnetic_order": "antiferromagnetic"}, {"method": "MS2", "program": "VASP 6.6.1", "notes": ["In our tests on magnetic metals, MS2's runs in VASP on one structure settled in states up to 0.17 eV per atom apart."], "values": {"volume": 13.14, "a": 4.719}, "minus_measured": {"volume": -0.47, "a": -0.056}, "volume_above_measured_percent": -3.5, "magnetic_order": "ferromagnetic, undecided"}, {"method": "OFR2", "program": "VASP 6.6.1", "values": {"volume": 13.12, "a": 4.717}, "minus_measured": {"volume": -0.49, "a": -0.058}, "volume_above_measured_percent": -3.6, "magnetic_order": "ferromagnetic, undecided"}, {"method": "revTPSS", "program": "VASP 6.6.1", "values": {"volume": 13.1, "a": 4.714}, "minus_measured": {"volume": -0.51, "a": -0.061}, "volume_above_measured_percent": -3.8, "magnetic_order": "none"}, {"method": "r²SCAN", "program": "our DFT code", "values": {"volume": 13.27, "a": 4.735}, "minus_measured": {"volume": -0.34, "a": -0.04}, "volume_above_measured_percent": -2.5, "magnetic_order": "ferromagnetic, undecided", "vCPU_hours": 1.6, "longest_run": "Our DFT code, r²SCAN single point (8 atoms, 500 k-points, spin-polarised, light settings): 3.6 min on 4 vCPUs (Intel Xeon)"}, {"method": "r²SCAN", "program": "VASP 6.6.1", "values": {"volume": 13.27, "a": 4.735}, "minus_measured": {"volume": -0.34, "a": -0.04}, "volume_above_measured_percent": -2.5, "magnetic_order": "ferromagnetic, undecided"}, {"method": "r²SCAN", "program": "ABINIT 10.8.3", "values": {"volume": 13.37, "a": 4.746}, "minus_measured": {"volume": -0.24, "a": -0.029}, "volume_above_measured_percent": -1.8, "magnetic_order": "ferromagnetic, undecided"}, {"method": "r²SCAN+D3", "program": "our DFT code", "values": {"volume": 13.03, "a": 4.706}, "minus_measured": {"volume": -0.58, "a": -0.069}, "volume_above_measured_percent": -4.2, "magnetic_order": "ferromagnetic, undecided", "vCPU_hours": 2.0, "longest_run": "Our DFT code, r²SCAN+D3 single point (8 atoms, 500 k-points, spin-polarised, light settings): 5.3 min on 4 vCPUs (Intel Xeon)"}, {"method": "r²SCAN+D4", "program": "our DFT code", "values": {"volume": 13.18, "a": 4.725}, "minus_measured": {"volume": -0.43, "a": -0.05}, "volume_above_measured_percent": -3.1, "magnetic_order": "ferromagnetic, undecided", "vCPU_hours": 1.9, "longest_run": "Our DFT code, r²SCAN+D4 single point (8 atoms, 500 k-points, spin-polarised, light settings): 5.6 min on 4 vCPUs (Intel Xeon)"}, {"method": "r²SCAN+rVV10", "program": "our DFT code", "values": {"volume": 13.18, "a": 4.724}, "minus_measured": {"volume": -0.43, "a": -0.051}, "volume_above_measured_percent": -3.2, "magnetic_order": "ferromagnetic, undecided", "vCPU_hours": 1.6, "longest_run": "Our DFT code, r²SCAN+rVV10 single point (8 atoms, 500 k-points, spin-polarised, light settings): 2.2 min on 4 vCPUs (Intel Xeon)"}, {"method": "SCAN", "program": "VASP 6.6.1", "values": {"volume": 13.13, "a": 4.718}, "minus_measured": {"volume": -0.48, "a": -0.057}, "volume_above_measured_percent": -3.5, "magnetic_order": "ferromagnetic, undecided"}], "hybrid functionals": [{"method": "B3LYP", "program": "our DFT code", "values": {"volume": 13.74, "a": 4.791}, "minus_measured": {"volume": 0.13, "a": 0.016}, "volume_above_measured_percent": 1.0, "magnetic_order": "ferrimagnetic", "vCPU_hours": 14, "longest_run": "Our DFT code, B3LYP relaxation (16 atoms, 54 k-points, spin-polarised, 4 steps): 21 min on 16 vCPUs (Intel Xeon)"}, {"method": "HSE06", "program": "our DFT code", "values": {"volume": 13.38, "a": 4.748}, "minus_measured": {"volume": -0.23, "a": -0.027}, "volume_above_measured_percent": -1.7, "magnetic_order": "ferrimagnetic, undecided", "vCPU_hours": 14, "longest_run": "Our DFT code, HSE06 relaxation (16 atoms, 54 k-points, spin-polarised, 4 steps): 17 min on 16 vCPUs (AMD EPYC)"}, {"method": "HSE06+D3", "program": "our DFT code", "values": {"volume": 12.63, "a": 4.657}, "minus_measured": {"volume": -0.98, "a": -0.118}, "volume_above_measured_percent": -7.2, "magnetic_order": "ferrimagnetic, undecided", "vCPU_hours": 12, "longest_run": "Our DFT code, HSE06+D3 relaxation (16 atoms, 54 k-points, spin-polarised, 6 steps): 17 min on 16 vCPUs (AMD EPYC)"}, {"method": "HSEsol", "program": "our DFT code", "values": {"volume": 12.97, "a": 4.699}, "minus_measured": {"volume": -0.64, "a": -0.076}, "volume_above_measured_percent": -4.7, "magnetic_order": "ferrimagnetic, undecided", "vCPU_hours": 16, "longest_run": "Our DFT code, HSEsol relaxation (16 atoms, 54 k-points, spin-polarised, 6 steps): 23 min on 16 vCPUs (AMD EPYC)"}, {"method": "PBE0", "program": "our DFT code", "values": {"volume": 13.28, "a": 4.736}, "minus_measured": {"volume": -0.33, "a": -0.039}, "volume_above_measured_percent": -2.4, "magnetic_order": "ferrimagnetic, undecided", "vCPU_hours": 16, "longest_run": "Our DFT code, PBE0 single point (16 atoms, 54 k-points, spin-polarised): 23 min on 16 vCPUs (Intel Xeon)"}, {"method": "r²SCANh", "program": "our DFT code", "values": {"volume": 13.27, "a": 4.736}, "minus_measured": {"volume": -0.34, "a": -0.039}, "volume_above_measured_percent": -2.5, "magnetic_order": "ferrimagnetic, undecided", "vCPU_hours": 16, "longest_run": "Our DFT code, r²SCANh relaxation (16 atoms, 54 k-points, spin-polarised, 4 steps): 39 min on 16 vCPUs (Intel Xeon)"}]}, "without_a_value": [{"methods": ["r²SCAN0 in our DFT code"], "why": "It gave no result. The electrons did not reach self-consistency."}, {"methods": ["PBE+U in our DFT code"], "why": "Our set-up doesn't run it: PBE+U's Hubbard U and elements' energies were fitted to oxides, and don't hold in an alloy."}, {"methods": ["r²SCAN-L in VASP"], "why": "It gave no result. The electrons settled in another state when the bands were calculated."}, {"methods": ["AFQMC on the volume, on r²SCAN in our DFT code"], "why": "Our set-up doesn't run it: As it's set up here, AFQMC walks closed shells at one k-point, so it takes only an insulator without moments, and this crystal isn't one."}], "notes_on_the_results": {"notes_on_several_methods": [{"methods": ["B3LYP", "HSE06", "HSE06+D3", "HSEsol", "PBE0", "r²SCANh"], "note": "Its ground state is ferrimagnetic by opposed spins, unequal in size or number, on sites that are all alike in the starting structure."}]}}